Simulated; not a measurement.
{"formula": "KHF2", "space_group": "I4/mcm", "property": "heat capacity and entropy", "units": {"heat capacity": "J/(K·mol of atoms)", "standard entropy": "J/(K·mol of atoms)"}, "notes": ["A measured heat capacity is at constant pressure, and so tends to lie above one at constant volume. It also includes any share of the spins and of the conduction electrons.", "A measured entropy includes any share of the spins and of the conduction electrons, and what expansion adds, which a value at a fixed volume leaves out.", "The starting structure is a measured one from the Crystallography Open Database, with 8 atoms in the primitive cell.", "A method without structure_from relaxed the crystal itself. Its time sums all of its runs on this crystal, with any search of magnetic orders. A method with structure_from starts from that ground state, whose runs its time leaves out, and so does one with relaxed_again_from, which then relaxes the crystal by its own method. Runs on elements and free atoms, which many crystals share, are mostly left out too. Machines differ, so like runs' times can differ severalfold. K-points are counted before symmetry."], "measured": [{"quantity": "heat capacity", "value": 19.24, "conditions": "at 298 K", "source": "assessed by Wagman et al., NBS Technical Note 270-8, 1981"}, {"quantity": "standard entropy", "value": 26.07, "conditions": "at 298 K", "source": "assessed by Wagman et al., NBS Technical Note 270-8, 1981"}], "calculated": {"learned potentials": [{"method": "PET-MAD", "program": "the learned potential PET-MAD", "relaxed_again_from": "r²SCAN", "calculation": "harmonic phonons in a learned potential", "qualified_as": {"heat capacity": "harmonic, at constant volume, on a structure that the potential relaxed and DFT didn't, at 298 K", "standard entropy": "harmonic, on a structure that the potential relaxed and DFT didn't, at 298 K"}, "values": {"heat capacity": 17.4, "standard entropy": 24.8}, "minus_measured": {"heat capacity": -1.8, "standard entropy": -1.3}, "vCPU_hours": 0.089, "longest_run": "phonopy, phonon spectrum and thermal properties from given force constants (8 atoms): 2 s on 4 vCPUs (Intel Xeon)"}, {"method": "PET-OMAD", "program": "the learned potential PET-OMAD", "relaxed_again_from": "r²SCAN", "calculation": "harmonic phonons in a learned potential", "qualified_as": {"heat capacity": "harmonic, at constant volume, on a structure that the potential relaxed and DFT didn't, at 298 K", "standard entropy": "harmonic, on a structure that the potential relaxed and DFT didn't, at 298 K"}, "values": {"heat capacity": 17.6, "standard entropy": 26.4}, "minus_measured": {"heat capacity": -1.6, "standard entropy": 0.3}, "vCPU_hours": 0.064, "longest_run": "phonopy, phonon spectrum and thermal properties from given force constants (8 atoms): 2 s on 4 vCPUs (Intel Xeon)"}, {"method": "PET-OMat", "program": "the learned potential PET-OMat", "relaxed_again_from": "r²SCAN", "calculation": "harmonic phonons in a learned potential", "qualified_as": {"heat capacity": "harmonic, at constant volume, on a structure that the potential relaxed and DFT didn't, at 298 K", "standard entropy": "harmonic, on a structure that the potential relaxed and DFT didn't, at 298 K"}, "values": {"heat capacity": 17.6, "standard entropy": 27.0}, "minus_measured": {"heat capacity": -1.6, "standard entropy": 0.9}, "vCPU_hours": 0.052, "longest_run": "phonopy, phonon spectrum and thermal properties from given force constants (8 atoms): 2 s on 4 vCPUs (Intel Xeon)"}], "GGAs": [{"method": "PBEsol", "program": "dft", "relaxed_again_from": "r²SCAN", "calculation": "harmonic phonons", "qualified_as": {"heat capacity": "harmonic, at constant volume, at 298 K, on the crystal relaxed again in that", "standard entropy": "harmonic, at 298 K, on the crystal relaxed again in that"}, "values": {"heat capacity": 17.5, "standard entropy": 26.0}, "minus_measured": {"heat capacity": -1.7, "standard entropy": -0.1}, "vCPU_hours": 1.2, "longest_run": "PBEsol single point (32 atoms, 32 k-points): 31 s on 4 vCPUs (Intel Xeon)"}], "meta-GGAs": [{"method": "r²SCAN", "program": "dft", "structure_from": "r²SCAN", "calculation": "harmonic phonons", "qualified_as": {"heat capacity": "harmonic, at constant volume, at 298 K", "standard entropy": "harmonic, at 298 K"}, "values": {"heat capacity": 17.4, "standard entropy": 25.0}, "minus_measured": {"heat capacity": -1.8, "standard entropy": -1.1}, "vCPU_hours": 2.8, "longest_run": "r²SCAN single point (16 atoms, 64 k-points): 27 s on 4 vCPUs (Intel Xeon)"}]}}